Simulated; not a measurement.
{"formula": "AlI3", "space_group": "P2_1/c", "property": "formation and cohesive energy", "units": {"formation energy": "eV per atom", "cohesive energy": "eV per atom"}, "notes": ["A measured enthalpy of formation is usually for about 298 K, and from the elements in their standard states. It includes zero-point motion and the heat that the compound and its elements take up from 0 K, which a calculated formation energy leaves out.", "The measured volume is a single paper's, mostly at room temperature, and other papers' can differ from it by 1 or 2%.", "The starting structure is a measured one from the Crystallography Open Database, with 16 atoms in the primitive cell.", "A method without structure_from relaxed the crystal itself. Its time sums all of its runs on this crystal, with any search of magnetic orders. A method with structure_from starts from that ground state, whose runs its time leaves out, and so does one with relaxed_again_from, which then relaxes the crystal by its own method. Runs on elements and free atoms, which many crystals share, are mostly left out too. Machines differ, so like runs' times can differ severalfold. K-points are counted before symmetry."], "caution": "Some of these results are doubtful; see the notes after them.", "measured": [{"quantity": "enthalpy of formation", "value": -0.785, "conditions": "at 298 K, taken here to be of the form with space group P2_1/c", "source": "quoted by Wikipedia"}, {"quantity": "cohesive energy", "value": 2.47, "conditions": "as an enthalpy, which we made from the first enthalpy of formation above and the elements' measured enthalpies of atomisation at 298 K", "source": "for the elements, Cox et al., CODATA Key Values for Thermodynamics, 1989", "remark": "Vibrations, and the free atoms' spin–orbit coupling, usually put such a value below the cohesive energy that is calculated without them, most of all with light or with heavy elements."}], "calculated": {"learned potentials": [{"method": "MACE-MPA-0 (a learned potential that was trained on PBE), at its own relaxed structure and not DFT's", "program": "UPET 0.3.1; MACE 0.3.16; ASE 3.30", "values": {"formation energy": -0.678}, "minus_measured": {"formation energy": 0.107}, "vCPU_hours": 0.46, "longest_run": "The learned potentials MACE-MPA-0, PET-MAD, PET-OMat and PET-OMATPES, relaxation in each (36 atoms): 82 s on 4 vCPUs (AMD EPYC)", "time_is_shared_with": ["PET-MAD", "PET-OMat"]}, {"method": "PET-MAD (a learned potential that was trained on r²SCAN), at its own relaxed structure and not DFT's", "program": "UPET 0.3.1; MACE 0.3.16; ASE 3.30", "values": {"formation energy": -0.773}, "minus_measured": {"formation energy": 0.012}, "vCPU_hours": 0.46, "longest_run": "The learned potentials MACE-MPA-0, PET-MAD, PET-OMat and PET-OMATPES, relaxation in each (36 atoms): 82 s on 4 vCPUs (AMD EPYC)", "time_is_shared_with": ["PET-OMat", "MACE-MPA-0"]}, {"method": "PET-OMat (a learned potential that was trained on PBE), at its own relaxed structure and not DFT's", "program": "UPET 0.3.1; MACE 0.3.16; ASE 3.30", "values": {"formation energy": -0.672}, "minus_measured": {"formation energy": 0.113}, "vCPU_hours": 0.46, "longest_run": "The learned potentials MACE-MPA-0, PET-MAD, PET-OMat and PET-OMATPES, relaxation in each (36 atoms): 82 s on 4 vCPUs (AMD EPYC)", "time_is_shared_with": ["PET-MAD", "MACE-MPA-0"]}], "the local density approximation": [{"method": "LDA", "program": "our DFT code", "notes": ["Its PAW files were made for PBE, and in tests two programs' LDA formation energies typically differed by 0.01 eV per atom, and by 0.02 in oxides."], "values": {"formation energy": -0.595}, "minus_measured": {"formation energy": 0.19}, "volume_above_measured_percent": -9.4, "vCPU_hours": 0.16, "longest_run": "Our DFT code, LDA relaxation (16 atoms, 18 k-points, 7 steps): 25 s on 4 vCPUs (AMD EPYC)"}], "GGAs": [{"method": "AM05", "program": "VASP 6.6.1", "caution": "Some of these results are doubtful; see the notes after them.", "values": {"formation energy": -0.639}, "minus_measured": {"formation energy": 0.146}, "volume_above_measured_percent": 537.0}, {"method": "BLYP", "program": "our DFT code", "caution": "Some of these results are doubtful; see the notes after them.", "values": {"formation energy": -0.834}, "minus_measured": {"formation energy": -0.049}, "volume_above_measured_percent": 398.6, "vCPU_hours": 0.69, "longest_run": "Our DFT code, BLYP relaxation (16 atoms, 18 k-points, 26 steps): 5.5 min on 4 vCPUs (AMD EPYC)"}, {"method": "PBE", "program": "VASP 6.6.1", "caution": "Some of these results are doubtful; see the notes after them.", "values": {"formation energy": -0.672}, "minus_measured": {"formation energy": 0.113}, "volume_above_measured_percent": 33.4}, {"method": "PBE", "program": "our DFT code", "caution": "Some of these results are doubtful; see the notes after them.", "values": {"formation energy": -0.675}, "minus_measured": {"formation energy": 0.11}, "volume_above_measured_percent": 33.0, "vCPU_hours": 0.26, "longest_run": "Our DFT code, PBE relaxation (16 atoms, 18 k-points, 11 steps): 48 s on 4 vCPUs (AMD EPYC)"}, {"method": "PBEsol", "program": "our DFT code", "values": {"formation energy": -0.606}, "minus_measured": {"formation energy": 0.179}, "volume_above_measured_percent": 1.4, "vCPU_hours": 0.23, "longest_run": "Our DFT code, PBEsol relaxation (16 atoms, 18 k-points, 8 steps): 29 s on 4 vCPUs (AMD EPYC)"}, {"method": "PBEsol", "program": "VASP 6.6.1", "values": {"formation energy": -0.603}, "minus_measured": {"formation energy": 0.182}, "volume_above_measured_percent": 1.7}, {"method": "revPBE", "program": "our DFT code", "caution": "Some of these results are doubtful; see the notes after them.", "values": {"formation energy": -0.732}, "minus_measured": {"formation energy": 0.053}, "volume_above_measured_percent": 112.5, "vCPU_hours": 0.41, "longest_run": "Our DFT code, revPBE relaxation (16 atoms, 18 k-points, 21 steps): 2.4 min on 4 vCPUs (AMD EPYC)"}, {"method": "RPBE", "program": "our DFT code", "caution": "Some of these results are doubtful; see the notes after them.", "values": {"formation energy": -0.737}, "minus_measured": {"formation energy": 0.048}, "volume_above_measured_percent": 76.4, "vCPU_hours": 0.28, "longest_run": "Our DFT code, RPBE relaxation (16 atoms, 18 k-points, 12 steps): 65 s on 4 vCPUs (AMD EPYC)"}], "GGAs with dispersion forces": [{"method": "BEEF-vdW", "program": "VASP 6.6.1", "values": {"formation energy": -0.685}, "minus_measured": {"formation energy": 0.1}, "volume_above_measured_percent": 21.2}, {"method": "optB86b-vdW", "program": "VASP 6.6.1", "values": {"formation energy": -0.634}, "minus_measured": {"formation energy": 0.151}, "volume_above_measured_percent": -1.5}, {"method": "optB88-vdW", "program": "VASP 6.6.1", "values": {"formation energy": -0.68}, "minus_measured": {"formation energy": 0.105}, "volume_above_measured_percent": -0.1}, {"method": "PBE+D3", "program": "our DFT code", "values": {"formation energy": -0.601}, "minus_measured": {"formation energy": 0.184}, "volume_above_measured_percent": -1.9, "vCPU_hours": 0.17, "longest_run": "Our DFT code, PBE+D3 relaxation (16 atoms, 18 k-points, 7 steps): 25 s on 4 vCPUs (AMD EPYC)"}, {"method": "rev-vdW-DF2", "program": "VASP 6.6.1", "values": {"formation energy": -0.637}, "minus_measured": {"formation energy": 0.148}, "volume_above_measured_percent": -1.0}, {"method": "revPBE+D3", "program": "our DFT code", "values": {"formation energy": -0.58}, "minus_measured": {"formation energy": 0.205}, "volume_above_measured_percent": -4.8, "vCPU_hours": 0.18, "longest_run": "Our DFT code, revPBE+D3 relaxation (16 atoms, 18 k-points, 7 steps): 24 s on 4 vCPUs (AMD EPYC)"}, {"method": "rVV10", "program": "VASP 6.6.1", "values": {"formation energy": -0.619}, "minus_measured": {"formation energy": 0.166}, "volume_above_measured_percent": -1.3}, {"method": "vdW-DF-cx", "program": "VASP 6.6.1", "values": {"formation energy": -0.614}, "minus_measured": {"formation energy": 0.171}, "volume_above_measured_percent": -2.1}, {"method": "vdW-DF2", "program": "VASP 6.6.1", "values": {"formation energy": -0.736}, "minus_measured": {"formation energy": 0.049}, "volume_above_measured_percent": 10.6}, {"method": "vdW-DF3-opt2", "program": "VASP 6.6.1", "values": {"formation energy": -0.627}, "minus_measured": {"formation energy": 0.158}, "volume_above_measured_percent": -3.3}, {"method": "BEEF-vdW, with its ensemble's spread", "program": "VASP 6.6.1", "relaxed_again_from": "r²SCAN+rVV10", "uncertainty_of_the_calculation": {"formation energy": 0.09}, "values": {"formation energy": -0.685}, "minus_measured": {"formation energy": 0.1}}], "meta-GGAs": [{"method": "LAK", "program": "VASP 6.6.1", "values": {"formation energy": -0.704}, "minus_measured": {"formation energy": 0.081}, "volume_above_measured_percent": 5.6}, {"method": "MS2", "program": "VASP 6.6.1", "values": {"formation energy": -0.684}, "minus_measured": {"formation energy": 0.101}, "volume_above_measured_percent": 13.9}, {"method": "revTPSS", "program": "VASP 6.6.1", "notes": ["In our tests this functional took one or more elements, which it isn't run on, to energies that seem too low by over 0.1 eV per atom. A compound could do the same."], "caution": "Some of these results are doubtful; see the notes after them.", "values": {"formation energy": -0.674}, "minus_measured": {"formation energy": 0.111}, "volume_above_measured_percent": 62.8}, {"method": "r²SCAN", "program": "our DFT code", "values": {"formation energy": -0.772, "cohesive energy": 2.61}, "minus_measured": {"formation energy": 0.013, "cohesive energy": 0.14}, "volume_above_measured_percent": 10.2, "vCPU_hours": 0.26, "longest_run": "Our DFT code, r²SCAN single point (16 atoms, 18 k-points, spin-polarised): 22 s on 4 vCPUs (AMD EPYC)"}, {"method": "r²SCAN", "program": "VASP 6.6.1", "values": {"formation energy": -0.771, "cohesive energy": 2.61}, "minus_measured": {"formation energy": 0.014, "cohesive energy": 0.14}, "volume_above_measured_percent": 10.2}, {"method": "r²SCAN", "program": "ABINIT 10.8.3", "values": {"formation energy": -0.771}, "minus_measured": {"formation energy": 0.014}, "volume_above_measured_percent": 9.8}, {"method": "r²SCAN+D3", "program": "our DFT code", "values": {"formation energy": -0.74}, "minus_measured": {"formation energy": 0.045}, "volume_above_measured_percent": 1.7, "vCPU_hours": 0.28, "longest_run": "Our DFT code, r²SCAN+D3 single point (16 atoms, 18 k-points, spin-polarised): 22 s on 4 vCPUs (AMD EPYC)"}, {"method": "r²SCAN+D4", "program": "our DFT code", "values": {"formation energy": -0.749}, "minus_measured": {"formation energy": 0.036}, "volume_above_measured_percent": 3.3, "vCPU_hours": 0.25, "longest_run": "Our DFT code, r²SCAN+D4 single point (16 atoms, 18 k-points, spin-polarised): 21 s on 4 vCPUs (AMD EPYC)"}, {"method": "r²SCAN+rVV10", "program": "our DFT code", "values": {"formation energy": -0.736, "cohesive energy": 2.76}, "minus_measured": {"formation energy": 0.049, "cohesive energy": 0.29}, "volume_above_measured_percent": -0.6, "vCPU_hours": 0.37, "longest_run": "Our DFT code, r²SCAN+rVV10 single point with band energies (16 atoms, 18 k-points, bands at 35 k-points): 15 s on 16 vCPUs (Intel Xeon)"}, {"method": "r²SCAN-L", "program": "VASP 6.6.1", "notes": ["In our tests this functional took one or more elements, which it isn't run on, to energies that seem too low by over 0.1 eV per atom. A compound could do the same."], "values": {"formation energy": -0.737}, "minus_measured": {"formation energy": 0.048}, "volume_above_measured_percent": 7.7}, {"method": "SCAN", "program": "VASP 6.6.1", "values": {"formation energy": -0.721}, "minus_measured": {"formation energy": 0.064}, "volume_above_measured_percent": 6.9}, {"method": "r²SCAN+rVV10, corrected for spin–orbit coupling", "program": "our DFT code", "structure_from": "r²SCAN+rVV10", "spin_orbit_shift_from": {"formation energy": "r²SCAN+rVV10+SOC in our DFT code", "cohesive energy": "r²SCAN+rVV10+SOC in our DFT code"}, "values": {"formation energy": -0.718}, "minus_measured": {"formation energy": 0.067}, "vCPU_hours": 0.19, "longest_run": "Our DFT code, r²SCAN+rVV10+SOC single point with band energies (16 atoms, 12 k-points, with a search for the band edges over many further k-points): 27 s on 16 vCPUs (Intel Xeon)"}, {"method": "r²SCAN, corrected for spin–orbit coupling", "program": "our DFT code", "structure_from": "r²SCAN", "spin_orbit_shift_from": {"formation energy": "r²SCAN+SOC in our DFT code", "cohesive energy": "r²SCAN+SOC in our DFT code"}, "values": {"formation energy": -0.755}, "minus_measured": {"formation energy": 0.03}, "vCPU_hours": 0.15, "longest_run": "Our DFT code, r²SCAN+SOC single point with band energies (16 atoms, 12 k-points, with a search for the band edges over many further k-points): 18 s on 16 vCPUs (AMD EPYC)"}], "hybrid functionals": [{"method": "B3LYP", "program": "our DFT code", "caution": "Some of these results are doubtful; see the notes after them.", "values": {"formation energy": -0.918}, "minus_measured": {"formation energy": -0.133}, "volume_above_measured_percent": 294.7, "vCPU_hours": 3.1, "longest_run": "Our DFT code, B3LYP relaxation (16 atoms, 9 k-points, 19 steps): 9.1 min on 16 vCPUs (AMD EPYC)"}, {"method": "HSE06", "program": "our DFT code", "caution": "Some of these results are doubtful; see the notes after them.", "values": {"formation energy": -0.792}, "minus_measured": {"formation energy": -0.007}, "volume_above_measured_percent": 26.9, "vCPU_hours": 1.2, "longest_run": "Our DFT code, HSE06 relaxation (16 atoms, 9 k-points, 8 steps): 88 s on 16 vCPUs (Intel Xeon)"}, {"method": "HSE06", "program": "VASP 6.6.1", "caution": "Some of these results are doubtful; see the notes after them.", "values": {"formation energy": -0.794}, "minus_measured": {"formation energy": -0.009}, "volume_above_measured_percent": 28.7}, {"method": "HSE06+D3", "program": "our DFT code", "values": {"formation energy": -0.707}, "minus_measured": {"formation energy": 0.078}, "volume_above_measured_percent": -6.0, "vCPU_hours": 0.6, "longest_run": "Our DFT code, HSE06+D3 relaxation (16 atoms, 9 k-points, 5 steps): 41 s on 16 vCPUs (AMD EPYC)"}, {"method": "HSEsol", "program": "our DFT code", "values": {"formation energy": -0.749}, "minus_measured": {"formation energy": 0.036}, "volume_above_measured_percent": 4.0, "vCPU_hours": 2.8, "longest_run": "Our DFT code, HSEsol relaxation (16 atoms, 9 k-points, 6 steps): 6.6 min on 16 vCPUs (AMD EPYC)"}, {"method": "PBE0", "program": "our DFT code", "caution": "Some of these results are doubtful; see the notes after them.", "values": {"formation energy": -0.803}, "minus_measured": {"formation energy": -0.018}, "volume_above_measured_percent": 27.5, "vCPU_hours": 1.2, "longest_run": "Our DFT code, PBE0 relaxation (16 atoms, 9 k-points, 9 steps): 91 s on 16 vCPUs (AMD EPYC)"}, {"method": "r²SCAN0", "program": "our DFT code", "values": {"formation energy": -0.852}, "minus_measured": {"formation energy": -0.067}, "volume_above_measured_percent": 9.7, "vCPU_hours": 0.8, "longest_run": "Our DFT code, r²SCAN0 relaxation (16 atoms, 9 k-points, 4 steps): 45 s on 16 vCPUs (AMD EPYC)"}, {"method": "r²SCANh", "program": "our DFT code", "values": {"formation energy": -0.808}, "minus_measured": {"formation energy": -0.023}, "volume_above_measured_percent": 10.0, "vCPU_hours": 0.96, "longest_run": "Our DFT code, r²SCANh relaxation (16 atoms, 9 k-points, 5 steps): 89 s on 16 vCPUs (AMD EPYC)"}, {"method": "HSE06, corrected for spin–orbit coupling", "program": "our DFT code", "structure_from": "HSE06", "spin_orbit_shift_from": {"formation energy": "r²SCAN+SOC in our DFT code"}, "caution": "Some of these results are doubtful; see the notes after them.", "values": {"formation energy": -0.775}, "minus_measured": {"formation energy": 0.01}, "vCPU_hours": 1.1, "longest_run": "Our DFT code, HSE06+SOC single point with band energies (16 atoms, 9 k-points, bands at 2 k-points): 6.7 min on 8 vCPUs (AMD EPYC)"}], "the RPA": [{"method": "RPA", "program": "VASP 6.6.1", "structure_from": "r²SCAN+rVV10", "uncertainty_of_the_calculation": {"formation energy": 0.03, "cohesive energy": 0.05}, "notes": ["The RPA's orbitals, r²SCAN's and not PBEsol's, were chosen here partly because they matched measured energies and volumes slightly better, in tests that may have included this crystal."], "values": {"formation energy": -0.83, "cohesive energy": 2.52}, "minus_measured": {"formation energy": -0.04, "cohesive energy": 0.05}}], "quantum Monte Carlo and coupled clusters": [{"method": "diffusion Monte Carlo", "program": "QMCPACK 4.4.0; Quantum ESPRESSO 7.5", "structure_from": "r²SCAN+rVV10", "uncertainty_of_the_calculation": {"cohesive energy": 0.08}, "notes": ["Spin–orbit coupling, which is left out, lowers the free atoms by about 0.24 eV per atom, by measured or calculated levels, so the cohesive energy of AlI₃ is too high by up to about that much, here and in a functional alike."], "values": {"cohesive energy": 2.71}, "minus_measured": {"cohesive energy": 0.24}}]}, "without_a_value": [{"methods": ["OFR2 in VASP"], "why": "It gave no result. The electrons did not reach self-consistency."}, {"methods": ["AFQMC on cohesion"], "why": "Our set-up doesn't run it: The RPA that corrects AFQMC could outlast the 20 hours that a run is given here. That limit goes by the cell's volume and electrons, the number of its symmetry operations, and an estimate of its k-mesh, which changes in steps, so that a slightly larger cell can be within it."}], "notes_on_the_results": {"notes_on_several_methods": [{"methods": ["AM05", "BLYP", "revPBE", "RPBE", "revTPSS", "B3LYP"], "note": "Its relaxation moved far from the starting structure, so its bonding may differ from the real crystal's."}, {"methods": ["AM05", "BLYP", "PBE", "revPBE", "RPBE", "revTPSS", "B3LYP", "HSE06", "PBE0", "HSE06, corrected for spin–orbit coupling"], "note": "Its layers, chains or molecules are all but unbound in this functional, so its volume probably depends on where the relaxation stopped."}]}}